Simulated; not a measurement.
{"formula": "Sn4As3", "space_group": "R-3m", "property": "Sommerfeld coefficient", "units": {"Sommerfeld coefficient": "mJ/(mol K²)"}, "notes": ["A measured coefficient includes the enhancement of the electrons' mass by phonons and by spin fluctuations.", "A value from a ground state's bands leaves out spin–orbit coupling.", "The starting structure is a calculated one from the Materials Project, with 7 atoms in the primitive cell.", "A method without structure_from relaxed the crystal itself. Its time sums all of its runs on this crystal, with any search of magnetic orders. A method with structure_from starts from that ground state, whose runs its time leaves out, and so does one with relaxed_again_from, which then relaxes the crystal by its own method. Runs on elements and free atoms, which many crystals share, are mostly left out too. Machines differ, so like runs' times can differ severalfold. K-points are counted before symmetry."], "measured": [{"quantity": "Sommerfeld coefficient", "value": 6.66, "conditions": "in a structure assigned to a non-centrosymmetric group, from 0.37 to 2 K, by heat capacity, on a single crystal", "source": "Marques et al., arXiv:1912.06625, 2019"}], "calculated": {"the local density approximation": [{"method": "LDA's bands alone, averaged over about 0.1 eV", "program": "our DFT code", "values": {"Sommerfeld coefficient": 4.48}, "minus_measured": {"Sommerfeld coefficient": -2.18}, "vCPU_hours": 0.2, "longest_run": "Our DFT code, LDA single point (7 atoms, 675 k-points): 43 s on 4 vCPUs (Intel Xeon)"}], "GGAs": [{"method": "AM05's bands alone, averaged over about 0.1 eV", "program": "VASP 6.6.1", "values": {"Sommerfeld coefficient": 4.27}, "minus_measured": {"Sommerfeld coefficient": -2.39}}, {"method": "BLYP's bands alone, averaged over about 0.1 eV", "program": "our DFT code", "values": {"Sommerfeld coefficient": 4.92}, "minus_measured": {"Sommerfeld coefficient": -1.74}, "vCPU_hours": 0.26, "longest_run": "Our DFT code, BLYP relaxation (7 atoms, 256 k-points, 8 steps): 52 s on 4 vCPUs (Intel Xeon)"}, {"method": "PBE's bands alone, averaged over about 0.1 eV", "program": "our DFT code", "values": {"Sommerfeld coefficient": 5.08}, "minus_measured": {"Sommerfeld coefficient": -1.58}, "vCPU_hours": 0.13, "longest_run": "Our DFT code, PBE relaxation (7 atoms, 256 k-points, 6 steps): 44 s on 4 vCPUs (Intel Xeon)"}, {"method": "PBEsol's bands alone, averaged over about 0.1 eV", "program": "our DFT code", "values": {"Sommerfeld coefficient": 4.56}, "minus_measured": {"Sommerfeld coefficient": -2.1}, "vCPU_hours": 0.19, "longest_run": "Our DFT code, PBEsol relaxation (7 atoms, 256 k-points, 7 steps): 49 s on 4 vCPUs (Intel Xeon)"}, {"method": "revPBE's bands alone, averaged over about 0.1 eV", "program": "our DFT code", "values": {"Sommerfeld coefficient": 5.13}, "minus_measured": {"Sommerfeld coefficient": -1.53}, "vCPU_hours": 0.22, "longest_run": "Our DFT code, revPBE relaxation (7 atoms, 256 k-points, 7 steps): 50 s on 4 vCPUs (Intel Xeon)"}, {"method": "RPBE's bands alone, averaged over about 0.1 eV", "program": "our DFT code", "values": {"Sommerfeld coefficient": 5.17}, "minus_measured": {"Sommerfeld coefficient": -1.49}, "vCPU_hours": 0.26, "longest_run": "Our DFT code, RPBE single point with band energies (7 atoms, 338 k-points, bands at 144 k-points): 66 s on 4 vCPUs (Intel Xeon)"}], "GGAs with dispersion forces": [{"method": "BEEF-vdW's bands alone, averaged over about 0.1 eV", "program": "VASP 6.6.1", "values": {"Sommerfeld coefficient": 4.79}, "minus_measured": {"Sommerfeld coefficient": -1.87}}, {"method": "optB86b-vdW's bands alone, averaged over about 0.1 eV", "program": "VASP 6.6.1", "values": {"Sommerfeld coefficient": 5.83}, "minus_measured": {"Sommerfeld coefficient": -0.83}}, {"method": "optB88-vdW's bands alone, averaged over about 0.1 eV", "program": "VASP 6.6.1", "values": {"Sommerfeld coefficient": 4.79}, "minus_measured": {"Sommerfeld coefficient": -1.87}}, {"method": "PBE+D3's bands alone, averaged over about 0.1 eV", "program": "our DFT code", "values": {"Sommerfeld coefficient": 4.6}, "minus_measured": {"Sommerfeld coefficient": -2.06}, "vCPU_hours": 0.24, "longest_run": "Our DFT code, PBE+D3 single point with band energies (7 atoms, 338 k-points, bands at 140 k-points): 55 s on 4 vCPUs (Intel Xeon)"}, {"method": "rev-vdW-DF2's bands alone, averaged over about 0.1 eV", "program": "VASP 6.6.1", "values": {"Sommerfeld coefficient": 5.88}, "minus_measured": {"Sommerfeld coefficient": -0.78}}, {"method": "revPBE+D3's bands alone, averaged over about 0.1 eV", "program": "our DFT code", "values": {"Sommerfeld coefficient": 4.45}, "minus_measured": {"Sommerfeld coefficient": -2.21}, "vCPU_hours": 0.24, "longest_run": "Our DFT code, revPBE+D3 single point with band energies (7 atoms, 338 k-points, bands at 140 k-points): 64 s on 4 vCPUs (Intel Xeon)"}, {"method": "rVV10's bands alone, averaged over about 0.1 eV", "program": "VASP 6.6.1", "values": {"Sommerfeld coefficient": 4.98}, "minus_measured": {"Sommerfeld coefficient": -1.68}}, {"method": "vdW-DF-cx's bands alone, averaged over about 0.1 eV", "program": "VASP 6.6.1", "values": {"Sommerfeld coefficient": 4.35}, "minus_measured": {"Sommerfeld coefficient": -2.31}}, {"method": "vdW-DF2's bands alone, averaged over about 0.1 eV", "program": "VASP 6.6.1", "values": {"Sommerfeld coefficient": 5.53}, "minus_measured": {"Sommerfeld coefficient": -1.13}}, {"method": "vdW-DF3-opt2's bands alone, averaged over about 0.1 eV", "program": "VASP 6.6.1", "values": {"Sommerfeld coefficient": 5.86}, "minus_measured": {"Sommerfeld coefficient": -0.8}}], "meta-GGAs": [{"method": "LAK's bands alone, averaged over about 0.1 eV", "program": "VASP 6.6.1", "values": {"Sommerfeld coefficient": 3.94}, "minus_measured": {"Sommerfeld coefficient": -2.72}}, {"method": "MS2's bands alone, averaged over about 0.1 eV", "program": "VASP 6.6.1", "values": {"Sommerfeld coefficient": 4.17}, "minus_measured": {"Sommerfeld coefficient": -2.49}}, {"method": "OFR2's bands alone, averaged over about 0.1 eV", "program": "VASP 6.6.1", "values": {"Sommerfeld coefficient": 4.18}, "minus_measured": {"Sommerfeld coefficient": -2.48}}, {"method": "r²SCAN's bands alone, averaged over about 0.1 eV", "program": "our DFT code", "values": {"Sommerfeld coefficient": 4.56}, "minus_measured": {"Sommerfeld coefficient": -2.1}, "vCPU_hours": 0.14, "longest_run": "Our DFT code, r²SCAN relaxation (7 atoms, 256 k-points, 5 steps): 50 s on 4 vCPUs (AMD EPYC 7R43)"}, {"method": "r²SCAN+D3's bands alone, averaged over about 0.1 eV", "program": "our DFT code", "values": {"Sommerfeld coefficient": 4.2}, "minus_measured": {"Sommerfeld coefficient": -2.46}, "vCPU_hours": 0.16, "longest_run": "Our DFT code, r²SCAN+D3 relaxation (7 atoms, 256 k-points, 6 steps): 48 s on 4 vCPUs (Intel Xeon)"}, {"method": "r²SCAN+D4's bands alone, averaged over about 0.1 eV", "program": "our DFT code", "values": {"Sommerfeld coefficient": 4.24}, "minus_measured": {"Sommerfeld coefficient": -2.42}, "vCPU_hours": 0.12, "longest_run": "Our DFT code, r²SCAN+D4 single point (7 atoms, 64 k-points, spin-polarised): 26 s on 4 vCPUs (Intel Xeon)"}, {"method": "r²SCAN+rVV10's bands alone, averaged over about 0.1 eV", "program": "our DFT code", "values": {"Sommerfeld coefficient": 4.22}, "minus_measured": {"Sommerfeld coefficient": -2.44}, "vCPU_hours": 0.6, "longest_run": "Our DFT code, r²SCAN+rVV10 single point with band energies (7 atoms, 338 k-points, bands at 140 k-points): 61 s on 16 vCPUs (Intel Xeon)"}, {"method": "SCAN's bands alone, averaged over about 0.1 eV", "program": "VASP 6.6.1", "values": {"Sommerfeld coefficient": 4.09}, "minus_measured": {"Sommerfeld coefficient": -2.57}}]}, "without_a_value": [{"methods": ["revTPSS in VASP"], "why": "Our set-up doesn't run it."}, {"methods": ["r²SCAN-L in VASP"], "why": "Our set-up doesn't run it."}]}